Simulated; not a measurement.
{"formula": "Pd3P2S8", "space_group": "P-3m1", "property": "cell", "units": {"volume": "Å³ per atom", "a": "Å", "c": "Å"}, "notes": ["The measured volume is a single paper's, mostly at room temperature, and other papers' can differ from it by 1 or 2%.", "A calculated cell leaves out zero-point and thermal expansion, unless its method names them.", "The starting structure is a measured one from the Crystallography Open Database, with 13 atoms in the primitive cell.", "A method without structure_from relaxed the crystal itself. Its time sums all of its runs on this crystal, with any search of magnetic orders. A method with structure_from starts from that ground state, whose runs its time leaves out, and so does one with relaxed_again_from, which then relaxes the crystal by its own method. Runs on elements and free atoms, which many crystals share, are mostly left out too. Machines differ, so like runs' times can differ severalfold. K-points are counted before symmetry."], "caution": "Some of these results are doubtful; see the notes after them.", "measured": [{"quantity": "volume", "value": 22.54, "conditions": "at an unlisted temperature", "source": "Bither et al., Journal of Solid State Chemistry 3, 300, 1971; COD 1527147"}, {"quantity": "a", "value": 6.836, "conditions": "at an unlisted temperature", "source": "Bither et al., Journal of Solid State Chemistry 3, 300, 1971; COD 1527147"}, {"quantity": "c", "value": 7.239, "conditions": "at an unlisted temperature", "source": "Bither et al., Journal of Solid State Chemistry 3, 300, 1971; COD 1527147"}], "calculated": {"the local density approximation": [{"method": "LDA", "program": "our DFT code", "values": {"volume": 21.62, "a": 6.731, "c": 7.165}, "minus_measured": {"volume": -0.92, "a": -0.105, "c": -0.074}, "volume_above_measured_percent": -4.0, "vCPU_hours": 0.062, "longest_run": "Our DFT code, LDA relaxation (13 atoms, 48 k-points, 8 steps): 15 s on 4 vCPUs (AMD EPYC)"}], "GGAs": [{"method": "AM05", "program": "VASP 6.6.1", "values": {"volume": 25.53, "a": 7.132, "c": 7.535}, "minus_measured": {"volume": 2.99, "a": 0.296, "c": 0.296}, "volume_above_measured_percent": 13.3}, {"method": "BLYP", "program": "our DFT code", "caution": "Some of these results are doubtful; see the notes after them.", "values": {"volume": 55.56}, "minus_measured": {"volume": 33.02}, "volume_above_measured_percent": 146.5, "vCPU_hours": 0.22, "longest_run": "Our DFT code, BLYP relaxation, unconverged (13 atoms, 48 k-points, 30 steps): 69 s on 4 vCPUs (AMD EPYC)", "notes_on_the_results": {"notes": ["Its relaxation moved far from the starting structure, so its bonding may differ from the real crystal's."]}}, {"method": "PBE", "program": "VASP 6.6.1", "values": {"volume": 26.69, "a": 7.251, "c": 7.621}, "minus_measured": {"volume": 4.15, "a": 0.415, "c": 0.382}, "volume_above_measured_percent": 18.4}, {"method": "PBE", "program": "our DFT code", "values": {"volume": 26.71, "a": 7.255, "c": 7.619}, "minus_measured": {"volume": 4.17, "a": 0.419, "c": 0.38}, "volume_above_measured_percent": 18.5, "vCPU_hours": 0.092, "longest_run": "Our DFT code, PBE relaxation (13 atoms, 48 k-points, 9 steps): 19 s on 4 vCPUs (AMD EPYC)"}, {"method": "PBEsol", "program": "our DFT code", "values": {"volume": 23.3, "a": 6.942, "c": 7.259}, "minus_measured": {"volume": 0.76, "a": 0.106, "c": 0.02}, "volume_above_measured_percent": 3.4, "vCPU_hours": 0.084, "longest_run": "Our DFT code, PBEsol single point (13 atoms, 48 k-points, spin-polarised): 10 s on 4 vCPUs (AMD EPYC)"}, {"method": "PBEsol", "program": "VASP 6.6.1", "values": {"volume": 23.31, "a": 6.94, "c": 7.264}, "minus_measured": {"volume": 0.77, "a": 0.104, "c": 0.025}, "volume_above_measured_percent": 3.4}, {"method": "revPBE", "program": "our DFT code", "caution": "Some of these results are doubtful; see the notes after them.", "values": {"volume": 42.79}, "minus_measured": {"volume": 20.25}, "volume_above_measured_percent": 89.9, "vCPU_hours": 0.17, "longest_run": "Our DFT code, revPBE relaxation (13 atoms, 48 k-points, 19 steps): 51 s on 4 vCPUs (AMD EPYC)", "notes_on_the_results": {"notes": ["Its relaxation moved far from the starting structure, so its bonding may differ from the real crystal's."]}}, {"method": "RPBE", "program": "our DFT code", "caution": "Some of these results are doubtful; see the notes after them.", "values": {"volume": 39.8}, "minus_measured": {"volume": 17.26}, "volume_above_measured_percent": 76.6, "vCPU_hours": 0.12, "longest_run": "Our DFT code, RPBE relaxation (13 atoms, 48 k-points, 17 steps): 29 s on 4 vCPUs (AMD EPYC)", "notes_on_the_results": {"notes": ["Its relaxation moved far from the starting structure, so its bonding may differ from the real crystal's."]}}], "GGAs with dispersion forces": [{"method": "BEEF-vdW", "program": "VASP 6.6.1", "values": {"volume": 26.18, "a": 7.198, "c": 7.586}, "minus_measured": {"volume": 3.64, "a": 0.362, "c": 0.347}, "volume_above_measured_percent": 16.2}, {"method": "optB86b-vdW", "program": "VASP 6.6.1", "values": {"volume": 22.86, "a": 6.857, "c": 7.3}, "minus_measured": {"volume": 0.32, "a": 0.021, "c": 0.061}, "volume_above_measured_percent": 1.5}, {"method": "optB88-vdW", "program": "VASP 6.6.1", "values": {"volume": 23.42, "a": 6.92, "c": 7.342}, "minus_measured": {"volume": 0.88, "a": 0.084, "c": 0.103}, "volume_above_measured_percent": 3.9}, {"method": "PBE+D3", "program": "our DFT code", "values": {"volume": 22.4, "a": 6.805, "c": 7.261}, "minus_measured": {"volume": -0.14, "a": -0.031, "c": 0.022}, "volume_above_measured_percent": -0.6, "vCPU_hours": 0.08, "longest_run": "Our DFT code, PBE+D3 relaxation (13 atoms, 48 k-points, 8 steps): 17 s on 4 vCPUs (AMD EPYC)"}, {"method": "rev-vdW-DF2", "program": "VASP 6.6.1", "values": {"volume": 23.02, "a": 6.871, "c": 7.319}, "minus_measured": {"volume": 0.48, "a": 0.035, "c": 0.08}, "volume_above_measured_percent": 2.1}, {"method": "revPBE+D3", "program": "our DFT code", "values": {"volume": 21.25, "a": 6.646, "c": 7.221}, "minus_measured": {"volume": -1.29, "a": -0.19, "c": -0.018}, "volume_above_measured_percent": -5.7, "vCPU_hours": 0.079, "longest_run": "Our DFT code, revPBE+D3 relaxation (13 atoms, 3×3×3 k-mesh, 8 steps): 13 s on 4 vCPUs (AMD EPYC)"}, {"method": "rVV10", "program": "VASP 6.6.1", "values": {"volume": 23.53, "a": 6.935, "c": 7.345}, "minus_measured": {"volume": 0.99, "a": 0.099, "c": 0.106}, "volume_above_measured_percent": 4.4}, {"method": "vdW-DF-cx", "program": "VASP 6.6.1", "values": {"volume": 22.49, "a": 6.82, "c": 7.258}, "minus_measured": {"volume": -0.05, "a": -0.016, "c": 0.019}, "volume_above_measured_percent": -0.2}, {"method": "vdW-DF2", "program": "VASP 6.6.1", "values": {"volume": 26.33, "a": 7.246, "c": 7.527}, "minus_measured": {"volume": 3.79, "a": 0.41, "c": 0.288}, "volume_above_measured_percent": 16.8}, {"method": "vdW-DF3-opt2", "program": "VASP 6.6.1", "values": {"volume": 22.7, "a": 6.834, "c": 7.297}, "minus_measured": {"volume": 0.16, "a": -0.002, "c": 0.058}, "volume_above_measured_percent": 0.7}], "meta-GGAs": [{"method": "LAK", "program": "VASP 6.6.1", "values": {"volume": 25.0, "a": 7.161, "c": 7.318}, "minus_measured": {"volume": 2.46, "a": 0.325, "c": 0.079}, "volume_above_measured_percent": 10.9}, {"method": "MS2", "program": "VASP 6.6.1", "values": {"volume": 24.2, "a": 7.008, "c": 7.398}, "minus_measured": {"volume": 1.66, "a": 0.172, "c": 0.159}, "volume_above_measured_percent": 7.4}, {"method": "OFR2", "program": "VASP 6.6.1", "values": {"volume": 23.13, "a": 6.902, "c": 7.286}, "minus_measured": {"volume": 0.59, "a": 0.066, "c": 0.047}, "volume_above_measured_percent": 2.6}, {"method": "revTPSS", "program": "VASP 6.6.1", "values": {"volume": 23.84, "a": 6.958, "c": 7.391}, "minus_measured": {"volume": 1.3, "a": 0.122, "c": 0.152}, "volume_above_measured_percent": 5.8}, {"method": "r²SCAN", "program": "our DFT code", "values": {"volume": 24.27, "a": 7.057, "c": 7.318}, "minus_measured": {"volume": 1.73, "a": 0.221, "c": 0.079}, "volume_above_measured_percent": 7.7, "vCPU_hours": 0.1, "longest_run": "Our DFT code, r²SCAN relaxation (13 atoms, 3×3×3 k-mesh, 7 steps): 14 s on 4 vCPUs (AMD EPYC)"}, {"method": "r²SCAN", "program": "VASP 6.6.1", "values": {"volume": 24.26, "a": 7.055, "c": 7.317}, "minus_measured": {"volume": 1.72, "a": 0.219, "c": 0.078}, "volume_above_measured_percent": 7.7}, {"method": "r²SCAN", "program": "ABINIT 10.8.3", "values": {"volume": 24.36, "a": 7.071, "c": 7.313}, "minus_measured": {"volume": 1.82, "a": 0.235, "c": 0.074}, "volume_above_measured_percent": 8.1}, {"method": "r²SCAN+D3", "program": "our DFT code", "values": {"volume": 22.78, "a": 6.879, "c": 7.227}, "minus_measured": {"volume": 0.24, "a": 0.043, "c": -0.012}, "volume_above_measured_percent": 1.1, "vCPU_hours": 0.11, "longest_run": "Our DFT code, r²SCAN+D3 relaxation (13 atoms, 48 k-points, 8 steps): 22 s on 4 vCPUs (AMD EPYC)"}, {"method": "r²SCAN+D4", "program": "our DFT code", "values": {"volume": 23.12, "a": 6.924, "c": 7.238}, "minus_measured": {"volume": 0.58, "a": 0.088, "c": -0.001}, "volume_above_measured_percent": 2.6, "vCPU_hours": 0.093, "longest_run": "Our DFT code, r²SCAN+D4 relaxation (13 atoms, 48 k-points, 7 steps): 19 s on 4 vCPUs (AMD EPYC)"}, {"method": "r²SCAN+rVV10", "program": "our DFT code", "values": {"volume": 22.85, "a": 6.882, "c": 7.242}, "minus_measured": {"volume": 0.31, "a": 0.046, "c": 0.003}, "volume_above_measured_percent": 1.4, "vCPU_hours": 0.13, "longest_run": "Our DFT code, r²SCAN+rVV10 single point (13 atoms, 48 k-points, spin-polarised): 9 s on 4 vCPUs (AMD EPYC)"}, {"method": "r²SCAN-L", "program": "VASP 6.6.1", "values": {"volume": 24.31, "a": 7.035, "c": 7.374}, "minus_measured": {"volume": 1.77, "a": 0.199, "c": 0.135}, "volume_above_measured_percent": 7.9}, {"method": "SCAN", "program": "VASP 6.6.1", "values": {"volume": 23.88, "a": 7.008, "c": 7.298}, "minus_measured": {"volume": 1.34, "a": 0.172, "c": 0.059}, "volume_above_measured_percent": 6.0}], "hybrid functionals": [{"method": "B3LYP", "program": "our DFT code", "caution": "Some of these results are doubtful; see the notes after them.", "values": {"volume": 29.56, "a": 7.451, "c": 7.995}, "minus_measured": {"volume": 7.02, "a": 0.615, "c": 0.756}, "volume_above_measured_percent": 31.2, "vCPU_hours": 0.54, "longest_run": "Our DFT code, B3LYP relaxation (13 atoms, 18 k-points, 13 steps): 56 s on 16 vCPUs (AMD EPYC)"}, {"method": "HSE06", "program": "our DFT code", "values": {"volume": 25.8, "a": 7.192, "c": 7.488}, "minus_measured": {"volume": 3.26, "a": 0.356, "c": 0.249}, "volume_above_measured_percent": 14.5, "vCPU_hours": 0.31, "longest_run": "Our DFT code, HSE06 relaxation (13 atoms, 18 k-points, 8 steps): 31 s on 16 vCPUs (AMD EPYC)"}, {"method": "HSE06", "program": "VASP 6.6.1", "values": {"volume": 26.11, "a": 7.221, "c": 7.517}, "minus_measured": {"volume": 3.57, "a": 0.385, "c": 0.278}, "volume_above_measured_percent": 15.9}, {"method": "HSE06+D3", "program": "our DFT code", "values": {"volume": 21.79, "a": 6.757, "c": 7.164}, "minus_measured": {"volume": -0.75, "a": -0.079, "c": -0.075}, "volume_above_measured_percent": -3.3, "vCPU_hours": 0.35, "longest_run": "Our DFT code, HSE06+D3 relaxation (13 atoms, 18 k-points, 6 steps): 29 s on 16 vCPUs (AMD EPYC)"}, {"method": "HSEsol", "program": "our DFT code", "values": {"volume": 23.58, "a": 6.988, "c": 7.249}, "minus_measured": {"volume": 1.04, "a": 0.152, "c": 0.01}, "volume_above_measured_percent": 4.6, "vCPU_hours": 0.59, "longest_run": "Our DFT code, HSEsol relaxation (13 atoms, 18 k-points, 6 steps): 76 s on 16 vCPUs (AMD EPYC)"}, {"method": "PBE0", "program": "our DFT code", "values": {"volume": 25.66, "a": 7.182, "c": 7.468}, "minus_measured": {"volume": 3.12, "a": 0.346, "c": 0.229}, "volume_above_measured_percent": 13.9, "vCPU_hours": 0.36, "longest_run": "Our DFT code, PBE0 relaxation (13 atoms, 18 k-points, 8 steps): 33 s on 16 vCPUs (AMD EPYC)"}, {"method": "r²SCAN0", "program": "our DFT code", "values": {"volume": 24.16, "a": 7.048, "c": 7.301}, "minus_measured": {"volume": 1.62, "a": 0.212, "c": 0.062}, "volume_above_measured_percent": 7.2, "vCPU_hours": 0.27, "longest_run": "Our DFT code, r²SCAN0 relaxation (13 atoms, 18 k-points, 5 steps): 23 s on 16 vCPUs (AMD EPYC)"}, {"method": "r²SCANh", "program": "our DFT code", "values": {"volume": 24.23, "a": 7.053, "c": 7.313}, "minus_measured": {"volume": 1.69, "a": 0.217, "c": 0.074}, "volume_above_measured_percent": 7.5, "vCPU_hours": 0.31, "longest_run": "Our DFT code, r²SCANh relaxation (13 atoms, 18 k-points, 5 steps): 31 s on 16 vCPUs (AMD EPYC)"}]}, "notes_on_the_results": {"notes_on_several_methods": [{"methods": ["BLYP", "revPBE", "RPBE", "B3LYP"], "note": "Its layers, chains or molecules are all but unbound in this functional, so its volume probably depends on where the relaxation stopped."}]}}